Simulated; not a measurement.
{"formula": "Tl2TeBr6", "space_group": "P4/mnc", "property": "cell", "units": {"volume": "Å³ per atom", "a": "Å", "c": "Å"}, "notes": ["The measured volume is a single paper's, mostly at room temperature, and other papers' can differ from it by 1 or 2%.", "A calculated cell leaves out zero-point and thermal expansion, unless its method names them.", "The starting structure is a measured one from the Crystallography Open Database, with 18 atoms in the primitive cell.", "A method without structure_from relaxed the crystal itself. Its time sums all of its runs on this crystal, with any search of magnetic orders. A method with structure_from starts from that ground state, whose runs its time leaves out, and so does one with relaxed_again_from, which then relaxes the crystal by its own method. Runs on elements and free atoms, which many crystals share, are mostly left out too. Machines differ, so like runs' times can differ severalfold. K-points are counted before symmetry."], "caution": "Some of these results are doubtful; see the notes after them.", "measured": [{"quantity": "volume", "value": 33.1, "conditions": "at an unlisted temperature", "source": "Journal of Alloys and Compounds 367, 115, 2004; COD 1533512"}, {"quantity": "a", "value": 7.468, "conditions": "at an unlisted temperature", "source": "Journal of Alloys and Compounds 367, 115, 2004; COD 1533512"}, {"quantity": "c", "value": 10.682, "conditions": "at an unlisted temperature", "source": "Journal of Alloys and Compounds 367, 115, 2004; COD 1533512"}], "calculated": {"the local density approximation": [{"method": "LDA", "program": "our DFT code", "values": {"volume": 29.81, "a": 7.046, "c": 10.81}, "minus_measured": {"volume": -3.29, "a": -0.422, "c": 0.128}, "volume_above_measured_percent": -9.9, "vCPU_hours": 0.29, "longest_run": "Our DFT code, LDA single point with band energies (18 atoms, 36 k-points, bands at 23 k-points): 39 s on 4 vCPUs (Intel Xeon)"}], "GGAs": [{"method": "AM05", "program": "VASP 6.6.1", "values": {"volume": 34.51, "a": 7.464, "c": 11.151}, "minus_measured": {"volume": 1.41, "a": -0.004, "c": 0.469}, "volume_above_measured_percent": 4.3}, {"method": "BLYP", "program": "our DFT code", "caution": "Some of these results are doubtful; see the notes after them.", "values": {"volume": 41.42, "a": 8.037, "c": 11.544}, "minus_measured": {"volume": 8.32, "a": 0.569, "c": 0.862}, "volume_above_measured_percent": 25.2, "vCPU_hours": 0.26, "longest_run": "Our DFT code, BLYP single point with band energies (18 atoms, 18 k-points, bands at 26 k-points): 41 s on 4 vCPUs (Intel Xeon)", "notes_on_the_results": {"notes": ["Its relaxation moved far from the starting structure, so its bonding may differ from the real crystal's."]}}, {"method": "PBE", "program": "VASP 6.6.1", "values": {"volume": 36.16, "a": 7.59, "c": 11.299}, "minus_measured": {"volume": 3.06, "a": 0.122, "c": 0.617}, "volume_above_measured_percent": 9.3}, {"method": "PBE", "program": "our DFT code", "values": {"volume": 36.19, "a": 7.589, "c": 11.313}, "minus_measured": {"volume": 3.09, "a": 0.121, "c": 0.631}, "volume_above_measured_percent": 9.4, "vCPU_hours": 0.33, "longest_run": "Our DFT code, PBE single point with band energies (18 atoms, 18 k-points, bands at 29 k-points): 44 s on 4 vCPUs (Intel Xeon)"}, {"method": "PBEsol", "program": "our DFT code", "values": {"volume": 31.97, "a": 7.232, "c": 11.004}, "minus_measured": {"volume": -1.13, "a": -0.236, "c": 0.322}, "volume_above_measured_percent": -3.4, "vCPU_hours": 0.36, "longest_run": "Our DFT code, PBEsol single point with band energies (18 atoms, 16 k-points, bands at 31 k-points): 36 s on 4 vCPUs (Intel Xeon)"}, {"method": "PBEsol", "program": "VASP 6.6.1", "values": {"volume": 31.98, "a": 7.237, "c": 10.988}, "minus_measured": {"volume": -1.12, "a": -0.231, "c": 0.306}, "volume_above_measured_percent": -3.4}, {"method": "revPBE", "program": "our DFT code", "caution": "Some of these results are doubtful; see the notes after them.", "values": {"volume": 42.35, "a": 8.144, "c": 11.493}, "minus_measured": {"volume": 9.25, "a": 0.676, "c": 0.811}, "volume_above_measured_percent": 27.9, "vCPU_hours": 0.3, "longest_run": "Our DFT code, revPBE single point with band energies (18 atoms, 18 k-points, bands at 26 k-points): 40 s on 4 vCPUs (Intel Xeon)", "notes_on_the_results": {"notes": ["Its relaxation moved far from the starting structure, so its bonding may differ from the real crystal's."]}}, {"method": "RPBE", "program": "our DFT code", "caution": "Some of these results are doubtful; see the notes after them.", "values": {"volume": 43.64, "a": 8.248, "c": 11.547}, "minus_measured": {"volume": 10.54, "a": 0.78, "c": 0.865}, "volume_above_measured_percent": 31.9, "vCPU_hours": 0.26, "longest_run": "Our DFT code, RPBE relaxation (18 atoms, 18 k-points, 8 steps): 41 s on 4 vCPUs (Intel Xeon)", "notes_on_the_results": {"notes": ["Its relaxation moved far from the starting structure, so its bonding may differ from the real crystal's."]}}], "GGAs with dispersion forces": [{"method": "BEEF-vdW", "program": "VASP 6.6.1", "values": {"volume": 38.34, "a": 7.768, "c": 11.439}, "minus_measured": {"volume": 5.24, "a": 0.3, "c": 0.757}, "volume_above_measured_percent": 15.8}, {"method": "optB86b-vdW", "program": "VASP 6.6.1", "values": {"volume": 32.69, "a": 7.292, "c": 11.065}, "minus_measured": {"volume": -0.41, "a": -0.176, "c": 0.383}, "volume_above_measured_percent": -1.2}, {"method": "optB88-vdW", "program": "VASP 6.6.1", "values": {"volume": 33.28, "a": 7.333, "c": 11.139}, "minus_measured": {"volume": 0.18, "a": -0.135, "c": 0.457}, "volume_above_measured_percent": 0.5}, {"method": "PBE+D3", "program": "our DFT code", "caution": "Some of these results are doubtful; see the notes after them.", "values": {"volume": 34.49, "a": 7.583, "c": 10.796}, "minus_measured": {"volume": 1.39, "a": 0.115, "c": 0.114}, "volume_above_measured_percent": 4.2, "vCPU_hours": 0.29, "longest_run": "Our DFT code, PBE+D3 relaxation (18 atoms, 18 k-points, 16 steps): 71 s on 4 vCPUs (Intel Xeon)"}, {"method": "rev-vdW-DF2", "program": "VASP 6.6.1", "values": {"volume": 32.9, "a": 7.307, "c": 11.09}, "minus_measured": {"volume": -0.2, "a": -0.161, "c": 0.408}, "volume_above_measured_percent": -0.6}, {"method": "revPBE+D3", "program": "our DFT code", "caution": "Some of these results are doubtful; see the notes after them.", "values": {"volume": 34.74}, "minus_measured": {"volume": 1.64}, "volume_above_measured_percent": 5.0, "vCPU_hours": 0.23, "longest_run": "Our DFT code, revPBE+D3 relaxation (18 atoms, 18 k-points, 13 steps): 40 s on 4 vCPUs (Intel Xeon)", "notes_on_the_results": {"notes": ["Its relaxed structure has space group Fm-3m."]}}, {"method": "rVV10", "program": "VASP 6.6.1", "values": {"volume": 33.25, "a": 7.317, "c": 11.179}, "minus_measured": {"volume": 0.15, "a": -0.151, "c": 0.497}, "volume_above_measured_percent": 0.5}, {"method": "vdW-DF-cx", "program": "VASP 6.6.1", "values": {"volume": 32.17, "a": 7.252, "c": 11.01}, "minus_measured": {"volume": -0.93, "a": -0.216, "c": 0.328}, "volume_above_measured_percent": -2.8}, {"method": "vdW-DF2", "program": "VASP 6.6.1", "values": {"volume": 36.91, "a": 7.588, "c": 11.538}, "minus_measured": {"volume": 3.81, "a": 0.12, "c": 0.856}, "volume_above_measured_percent": 11.5}, {"method": "vdW-DF3-opt2", "program": "VASP 6.6.1", "values": {"volume": 32.38, "a": 7.265, "c": 11.045}, "minus_measured": {"volume": -0.72, "a": -0.203, "c": 0.363}, "volume_above_measured_percent": -2.2}], "meta-GGAs": [{"method": "LAK", "program": "VASP 6.6.1", "values": {"volume": 34.88, "a": 7.482, "c": 11.217}, "minus_measured": {"volume": 1.78, "a": 0.014, "c": 0.535}, "volume_above_measured_percent": 5.4}, {"method": "MS2", "program": "VASP 6.6.1", "values": {"volume": 33.69, "a": 7.394, "c": 11.093}, "minus_measured": {"volume": 0.59, "a": -0.074, "c": 0.411}, "volume_above_measured_percent": 1.8}, {"method": "OFR2", "program": "VASP 6.6.1", "values": {"volume": 32.11, "a": 7.261, "c": 10.965}, "minus_measured": {"volume": -0.99, "a": -0.207, "c": 0.283}, "volume_above_measured_percent": -3.0}, {"method": "revTPSS", "program": "VASP 6.6.1", "values": {"volume": 33.89, "a": 7.41, "c": 11.112}, "minus_measured": {"volume": 0.79, "a": -0.058, "c": 0.43}, "volume_above_measured_percent": 2.4}, {"method": "r²SCAN", "program": "our DFT code", "values": {"volume": 33.94, "a": 7.411, "c": 11.125}, "minus_measured": {"volume": 0.84, "a": -0.057, "c": 0.443}, "volume_above_measured_percent": 2.6, "vCPU_hours": 0.38, "longest_run": "Our DFT code, r²SCAN single point with band energies (18 atoms, 18 k-points, bands at 10 k-points): 39 s on 4 vCPUs (Intel Xeon)"}, {"method": "r²SCAN", "program": "VASP 6.6.1", "values": {"volume": 33.88, "a": 7.408, "c": 11.112}, "minus_measured": {"volume": 0.78, "a": -0.06, "c": 0.43}, "volume_above_measured_percent": 2.4}, {"method": "r²SCAN", "program": "ABINIT 10.8.3", "values": {"volume": 33.92, "a": 7.407, "c": 11.128}, "minus_measured": {"volume": 0.82, "a": -0.061, "c": 0.446}, "volume_above_measured_percent": 2.5}, {"method": "r²SCAN+D3", "program": "our DFT code", "caution": "Some of these results are doubtful; see the notes after them.", "values": {"volume": 34.17, "a": 7.518, "c": 10.882}, "minus_measured": {"volume": 1.07, "a": 0.05, "c": 0.2}, "volume_above_measured_percent": 3.2, "vCPU_hours": 0.35, "longest_run": "Our DFT code, r²SCAN+D3 relaxation (18 atoms, 18 k-points, 9 steps): 40 s on 4 vCPUs (Intel Xeon)"}, {"method": "r²SCAN+D4", "program": "our DFT code", "values": {"volume": 33.26, "a": 7.366, "c": 11.032}, "minus_measured": {"volume": 0.16, "a": -0.102, "c": 0.35}, "volume_above_measured_percent": 0.5, "vCPU_hours": 0.26, "longest_run": "Our DFT code, r²SCAN+D4 relaxation (18 atoms, 18 k-points, 7 steps): 35 s on 4 vCPUs (Intel Xeon)"}, {"method": "r²SCAN+rVV10", "program": "our DFT code", "values": {"volume": 32.35, "a": 7.28, "c": 10.987}, "minus_measured": {"volume": -0.75, "a": -0.188, "c": 0.305}, "volume_above_measured_percent": -2.3, "vCPU_hours": 0.44, "longest_run": "Our DFT code, r²SCAN+rVV10 single point (18 atoms, 18 k-points, spin-polarised): 29 s on 4 vCPUs (Intel Xeon)"}, {"method": "r²SCAN-L", "program": "VASP 6.6.1", "values": {"volume": 33.98, "a": 7.416, "c": 11.122}, "minus_measured": {"volume": 0.88, "a": -0.052, "c": 0.44}, "volume_above_measured_percent": 2.7}, {"method": "SCAN", "program": "VASP 6.6.1", "values": {"volume": 33.35, "a": 7.359, "c": 11.085}, "minus_measured": {"volume": 0.25, "a": -0.109, "c": 0.403}, "volume_above_measured_percent": 0.8}], "hybrid functionals": [{"method": "B3LYP", "program": "our DFT code", "values": {"volume": 39.16, "a": 7.847, "c": 11.447}, "minus_measured": {"volume": 6.06, "a": 0.379, "c": 0.765}, "volume_above_measured_percent": 18.3, "vCPU_hours": 1.0, "longest_run": "Our DFT code, B3LYP relaxation (18 atoms, 8 k-points, 6 steps): 74 s on 16 vCPUs (Intel Xeon)"}, {"method": "HSE06", "program": "our DFT code", "values": {"volume": 35.51, "a": 7.555, "c": 11.198}, "minus_measured": {"volume": 2.41, "a": 0.087, "c": 0.516}, "volume_above_measured_percent": 7.3, "vCPU_hours": 0.98, "longest_run": "Our DFT code, HSE06 relaxation (18 atoms, 8 k-points, 6 steps): 58 s on 16 vCPUs (Intel Xeon)"}, {"method": "HSE06", "program": "VASP 6.6.1", "values": {"volume": 35.65, "a": 7.576, "c": 11.181}, "minus_measured": {"volume": 2.55, "a": 0.108, "c": 0.499}, "volume_above_measured_percent": 7.7}, {"method": "HSE06+D3", "program": "our DFT code", "caution": "Some of these results are doubtful; see the notes after them.", "values": {"volume": 32.33, "a": 7.313, "c": 10.881}, "minus_measured": {"volume": -0.77, "a": -0.155, "c": 0.199}, "volume_above_measured_percent": -2.3, "vCPU_hours": 0.7, "longest_run": "Our DFT code, HSE06+D3 relaxation (18 atoms, 8 k-points, 6 steps): 53 s on 16 vCPUs (Intel Xeon)"}, {"method": "HSEsol", "program": "our DFT code", "values": {"volume": 32.41, "a": 7.299, "c": 10.951}, "minus_measured": {"volume": -0.69, "a": -0.169, "c": 0.269}, "volume_above_measured_percent": -2.1, "vCPU_hours": 2.1, "longest_run": "Our DFT code, HSEsol relaxation (18 atoms, 8 k-points, 5 steps): 3.5 min on 16 vCPUs (Intel Xeon)"}, {"method": "PBE0", "program": "our DFT code", "values": {"volume": 35.34, "a": 7.541, "c": 11.187}, "minus_measured": {"volume": 2.24, "a": 0.073, "c": 0.505}, "volume_above_measured_percent": 6.8, "vCPU_hours": 0.93, "longest_run": "Our DFT code, PBE0 relaxation (18 atoms, 8 k-points, 6 steps): 60 s on 16 vCPUs (Intel Xeon)"}, {"method": "r²SCAN0", "program": "our DFT code", "values": {"volume": 33.84, "a": 7.42, "c": 11.066}, "minus_measured": {"volume": 0.74, "a": -0.048, "c": 0.384}, "volume_above_measured_percent": 2.3, "vCPU_hours": 0.75, "longest_run": "Our DFT code, r²SCAN0 single point with band energies (18 atoms, 18 k-points, bands at 2 k-points): 52 s on 16 vCPUs (Intel Xeon)"}, {"method": "r²SCANh", "program": "our DFT code", "values": {"volume": 33.9, "a": 7.416, "c": 11.096}, "minus_measured": {"volume": 0.8, "a": -0.052, "c": 0.414}, "volume_above_measured_percent": 2.4, "vCPU_hours": 0.82, "longest_run": "Our DFT code, r²SCANh relaxation (18 atoms, 8 k-points, 4 steps): 45 s on 16 vCPUs (Intel Xeon)"}]}, "notes_on_the_results": {"notes_on_several_methods": [{"methods": ["PBE+D3", "revPBE+D3", "r²SCAN+D3", "HSE06+D3"], "note": "D3's coefficients change steeply with this crystal's size, which may have given it a false cell, energy, modulus or magnetic order."}]}}